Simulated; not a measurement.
{"formula": "Re2O7", "space_group": "P2_12_12_1", "property": "cell", "units": {"volume": "Å³ per atom", "a": "Å", "b": "Å", "c": "Å"}, "notes": ["The measured volume is a single paper's, mostly at room temperature, and other papers' can differ from it by 1 or 2%.", "A calculated cell leaves out zero-point and thermal expansion, unless its method names them.", "The starting structure is a measured one from the Crystallography Open Database, with 72 atoms in the primitive cell.", "A method without structure_from relaxed the crystal itself. Its time sums all of its runs on this crystal, with any search of magnetic orders. A method with structure_from starts from that ground state, whose runs its time leaves out, and so does one with relaxed_again_from, which then relaxes the crystal by its own method. Runs on elements and free atoms, which many crystals share, are mostly left out too. Machines differ, so like runs' times can differ severalfold. K-points are counted before symmetry."], "notes_on_several_methods": [{"methods": ["MACE-MPA-0 (a learned potential that was trained on PBE), at its own relaxed structure and not DFT's", "PET-MAD (a learned potential that was trained on r²SCAN), at its own relaxed structure and not DFT's", "PET-OMat (a learned potential that was trained on PBE), at its own relaxed structure and not DFT's", "PET-OMATPES (a learned potential that was trained on r²SCAN), at its own relaxed structure and not DFT's"], "note": "If its parts are held together only weakly, the volume can be far off, since the energy then changes little with the gaps between them and no potential has dispersion."}], "caution": "Some of these results are doubtful; see the notes after them.", "measured": [{"quantity": "volume", "value": 14.38, "conditions": "at an unlisted temperature", "source": "Krebs et al., Inorganic Chemistry 8, 436, 1969; COD 4343785"}, {"quantity": "a", "value": 5.448, "conditions": "at an unlisted temperature", "source": "Krebs et al., Inorganic Chemistry 8, 436, 1969; COD 4343785"}, {"quantity": "b", "value": 12.508, "conditions": "at an unlisted temperature", "source": "Krebs et al., Inorganic Chemistry 8, 436, 1969; COD 4343785"}, {"quantity": "c", "value": 15.196, "conditions": "at an unlisted temperature", "source": "Krebs et al., Inorganic Chemistry 8, 436, 1969; COD 4343785"}], "calculated": {"learned potentials": [{"method": "MACE-MPA-0 (a learned potential that was trained on PBE), at its own relaxed structure and not DFT's", "program": "UPET 0.3.1; MACE 0.3.16; ASE 3.30", "calculation": "a look by learned potentials", "values": {"volume": 17.81}, "minus_measured": {"volume": 3.43}, "vCPU_hours": 1.1, "longest_run": "The learned potentials MACE-MPA-0, PET-MAD, PET-OMat and PET-OMATPES, relaxation in each (72 atoms): 4.2 min on 4 vCPUs (Intel Xeon)", "time_is_shared_with": ["PET-MAD", "PET-OMATPES", "PET-OMat"]}, {"method": "PET-MAD (a learned potential that was trained on r²SCAN), at its own relaxed structure and not DFT's", "program": "UPET 0.3.1; MACE 0.3.16; ASE 3.30", "calculation": "a look by learned potentials", "values": {"volume": 14.78}, "minus_measured": {"volume": 0.4}, "vCPU_hours": 1.1, "longest_run": "The learned potentials MACE-MPA-0, PET-MAD, PET-OMat and PET-OMATPES, relaxation in each (72 atoms): 4.2 min on 4 vCPUs (Intel Xeon)", "time_is_shared_with": ["PET-OMATPES", "PET-OMat", "MACE-MPA-0"]}, {"method": "PET-OMat (a learned potential that was trained on PBE), at its own relaxed structure and not DFT's", "program": "UPET 0.3.1; MACE 0.3.16; ASE 3.30", "calculation": "a look by learned potentials", "values": {"volume": 16.59}, "minus_measured": {"volume": 2.21}, "vCPU_hours": 1.1, "longest_run": "The learned potentials MACE-MPA-0, PET-MAD, PET-OMat and PET-OMATPES, relaxation in each (72 atoms): 4.2 min on 4 vCPUs (Intel Xeon)", "time_is_shared_with": ["PET-MAD", "PET-OMATPES", "MACE-MPA-0"]}, {"method": "PET-OMATPES (a learned potential that was trained on r²SCAN), at its own relaxed structure and not DFT's", "program": "UPET 0.3.1; MACE 0.3.16; ASE 3.30", "calculation": "a look by learned potentials", "values": {"volume": 14.62}, "minus_measured": {"volume": 0.24}, "vCPU_hours": 1.1, "longest_run": "The learned potentials MACE-MPA-0, PET-MAD, PET-OMat and PET-OMATPES, relaxation in each (72 atoms): 4.2 min on 4 vCPUs (Intel Xeon)", "time_is_shared_with": ["PET-MAD", "PET-OMat", "MACE-MPA-0"]}], "the local density approximation": [{"method": "LDA", "program": "our DFT code", "values": {"volume": 13.11, "a": 5.223, "b": 12.036, "c": 15.013}, "minus_measured": {"volume": -1.27, "a": -0.225, "b": -0.472, "c": -0.183}, "volume_above_measured_percent": -8.9, "vCPU_hours": 1.6, "longest_run": "Our DFT code, LDA relaxation (72 atoms, 12 k-points, 13 steps): 1.7 min on 16 vCPUs (AMD EPYC)"}], "GGAs": [{"method": "BLYP", "program": "our DFT code", "caution": "Some of these results are doubtful; see the notes after them.", "values": {"volume": 27.26}, "minus_measured": {"volume": 12.88}, "volume_above_measured_percent": 89.5, "vCPU_hours": 2.0, "longest_run": "Our DFT code, BLYP relaxation (72 atoms, 12 k-points, 25 steps): 3.5 min on 16 vCPUs (AMD EPYC)"}, {"method": "PBE", "program": "VASP 6.6.1", "caution": "Some of these results are doubtful; see the notes after them.", "values": {"volume": 17.08, "a": 5.629, "b": 13.134, "c": 16.638}, "minus_measured": {"volume": 2.7, "a": 0.181, "b": 0.626, "c": 1.442}, "volume_above_measured_percent": 18.8}, {"method": "PBE", "program": "our DFT code", "caution": "Some of these results are doubtful; see the notes after them.", "values": {"volume": 17.12, "a": 5.632, "b": 13.136, "c": 16.662}, "minus_measured": {"volume": 2.74, "a": 0.184, "b": 0.628, "c": 1.466}, "volume_above_measured_percent": 19.0, "vCPU_hours": 1.8, "longest_run": "Our DFT code, PBE relaxation (72 atoms, 12 k-points, 13 steps): 2.0 min on 16 vCPUs (AMD EPYC)"}, {"method": "PBEsol", "program": "our DFT code", "values": {"volume": 15.18, "a": 5.457, "b": 12.645, "c": 15.836}, "minus_measured": {"volume": 0.8, "a": 0.009, "b": 0.137, "c": 0.64}, "volume_above_measured_percent": 5.5, "vCPU_hours": 1.1, "longest_run": "Our DFT code, PBEsol single point with band energies (72 atoms, 12 k-points, bands at 39 k-points): 80 s on 16 vCPUs (AMD EPYC)"}, {"method": "revPBE", "program": "our DFT code", "caution": "Some of these results are doubtful; see the notes after them.", "values": {"volume": 20.88}, "minus_measured": {"volume": 6.5}, "volume_above_measured_percent": 45.2, "vCPU_hours": 1.5, "longest_run": "Our DFT code, revPBE relaxation (72 atoms, 12 k-points, 14 steps): 1.7 min on 16 vCPUs (AMD EPYC)"}, {"method": "RPBE", "program": "our DFT code", "caution": "Some of these results are doubtful; see the notes after them.", "values": {"volume": 19.85, "a": 5.849, "b": 13.772, "c": 17.74}, "minus_measured": {"volume": 5.47, "a": 0.401, "b": 1.264, "c": 2.544}, "volume_above_measured_percent": 38.0, "vCPU_hours": 2.0, "longest_run": "Our DFT code, RPBE relaxation (72 atoms, 12 k-points, 14 steps): 3.5 min on 16 vCPUs (Intel Xeon)"}], "GGAs with dispersion forces": [{"method": "BEEF-vdW", "program": "VASP 6.6.1", "values": {"volume": 16.34, "a": 5.654, "b": 13.119, "c": 15.862}, "minus_measured": {"volume": 1.96, "a": 0.206, "b": 0.611, "c": 0.666}, "volume_above_measured_percent": 13.6}, {"method": "optB86b-vdW", "program": "VASP 6.6.1", "values": {"volume": 14.44, "a": 5.454, "b": 12.486, "c": 15.267}, "minus_measured": {"volume": 0.06, "a": 0.006, "b": -0.022, "c": 0.071}, "volume_above_measured_percent": 0.4}, {"method": "optB88-vdW", "program": "VASP 6.6.1", "values": {"volume": 14.51, "a": 5.472, "b": 12.531, "c": 15.232}, "minus_measured": {"volume": 0.13, "a": 0.024, "b": 0.023, "c": 0.036}, "volume_above_measured_percent": 0.9}, {"method": "PBE+D3", "program": "our DFT code", "caution": "Some of these results are doubtful; see the notes after them.", "values": {"volume": 14.93, "a": 5.505, "b": 12.666, "c": 15.411}, "minus_measured": {"volume": 0.55, "a": 0.057, "b": 0.158, "c": 0.215}, "volume_above_measured_percent": 3.8, "vCPU_hours": 1.4, "longest_run": "Our DFT code, PBE+D3 relaxation (72 atoms, 40 k-points, 3 steps): 92 s on 16 vCPUs (Intel Xeon)"}, {"method": "rev-vdW-DF2", "program": "VASP 6.6.1", "values": {"volume": 14.61, "a": 5.472, "b": 12.553, "c": 15.316}, "minus_measured": {"volume": 0.23, "a": 0.024, "b": 0.045, "c": 0.12}, "volume_above_measured_percent": 1.6}, {"method": "revPBE+D3", "program": "our DFT code", "caution": "Some of these results are doubtful; see the notes after them.", "values": {"volume": 14.98, "a": 5.53, "b": 12.706, "c": 15.35}, "minus_measured": {"volume": 0.6, "a": 0.082, "b": 0.198, "c": 0.154}, "volume_above_measured_percent": 4.2, "vCPU_hours": 1.1, "longest_run": "Our DFT code, revPBE+D3 relaxation (72 atoms, 12 k-points, 11 steps): 68 s on 16 vCPUs (AMD EPYC)"}, {"method": "rVV10", "program": "VASP 6.6.1", "values": {"volume": 14.49, "a": 5.489, "b": 12.532, "c": 15.173}, "minus_measured": {"volume": 0.11, "a": 0.041, "b": 0.024, "c": -0.023}, "volume_above_measured_percent": 0.8}, {"method": "vdW-DF-cx", "program": "VASP 6.6.1", "values": {"volume": 14.82, "a": 5.466, "b": 12.556, "c": 15.55}, "minus_measured": {"volume": 0.44, "a": 0.018, "b": 0.048, "c": 0.354}, "volume_above_measured_percent": 3.1}, {"method": "vdW-DF2", "program": "VASP 6.6.1", "values": {"volume": 15.6, "a": 5.622, "b": 12.916, "c": 15.47}, "minus_measured": {"volume": 1.22, "a": 0.174, "b": 0.408, "c": 0.274}, "volume_above_measured_percent": 8.5}, {"method": "vdW-DF3-opt2", "program": "VASP 6.6.1", "values": {"volume": 14.31, "a": 5.436, "b": 12.453, "c": 15.219}, "minus_measured": {"volume": -0.07, "a": -0.012, "b": -0.055, "c": 0.023}, "volume_above_measured_percent": -0.5}], "meta-GGAs": [{"method": "revTPSS", "program": "VASP 6.6.1", "caution": "Some of these results are doubtful; see the notes after them.", "values": {"volume": 17.74, "a": 5.556, "b": 13.077, "c": 17.575}, "minus_measured": {"volume": 3.36, "a": 0.108, "b": 0.569, "c": 2.379}, "volume_above_measured_percent": 23.3}, {"method": "r²SCAN", "program": "our DFT code", "values": {"volume": 14.7, "a": 5.476, "b": 12.582, "c": 15.364}, "minus_measured": {"volume": 0.32, "a": 0.028, "b": 0.074, "c": 0.168}, "volume_above_measured_percent": 2.2, "vCPU_hours": 1.2, "longest_run": "Our DFT code, r²SCAN single point with band energies (72 atoms, 12 k-points, bands at 39 k-points): 76 s on 16 vCPUs (AMD EPYC)"}, {"method": "r²SCAN", "program": "VASP 6.6.1", "values": {"volume": 14.71, "a": 5.472, "b": 12.578, "c": 15.384}, "minus_measured": {"volume": 0.33, "a": 0.024, "b": 0.07, "c": 0.188}, "volume_above_measured_percent": 2.3}, {"method": "r²SCAN+D3", "program": "our DFT code", "caution": "Some of these results are doubtful; see the notes after them.", "values": {"volume": 14.14, "a": 5.426, "b": 12.418, "c": 15.111}, "minus_measured": {"volume": -0.24, "a": -0.022, "b": -0.09, "c": -0.085}, "volume_above_measured_percent": -1.7, "vCPU_hours": 1.5, "longest_run": "Our DFT code, r²SCAN+D3 single point with band energies (72 atoms, 12 k-points, bands at 39 k-points): 85 s on 16 vCPUs (AMD EPYC)"}, {"method": "r²SCAN+D4", "program": "our DFT code", "values": {"volume": 14.17, "a": 5.429, "b": 12.428, "c": 15.127}, "minus_measured": {"volume": -0.21, "a": -0.019, "b": -0.08, "c": -0.069}, "volume_above_measured_percent": -1.4, "vCPU_hours": 1.6, "longest_run": "Our DFT code, r²SCAN+D4 relaxation (72 atoms, 12 k-points, 9 steps): 2.4 min on 16 vCPUs (Intel Xeon)"}, {"method": "r²SCAN+rVV10", "program": "our DFT code", "values": {"volume": 13.84, "a": 5.391, "b": 12.309, "c": 15.021}, "minus_measured": {"volume": -0.54, "a": -0.057, "b": -0.199, "c": -0.175}, "volume_above_measured_percent": -3.7, "vCPU_hours": 2.1, "longest_run": "Our DFT code, r²SCAN+rVV10 single point (72 atoms, 12 k-points, spin-polarised): 2.0 min on 16 vCPUs (Intel Xeon)"}], "hybrid functionals": [{"method": "B3LYP", "program": "our DFT code", "caution": "Some of these results are doubtful; see the notes after them.", "values": {"volume": 17.26, "a": 5.615, "b": 13.121, "c": 16.867}, "minus_measured": {"volume": 2.88, "a": 0.167, "b": 0.613, "c": 1.671}, "volume_above_measured_percent": 20.0, "vCPU_hours": 5.7, "longest_run": "Our DFT code, B3LYP relaxation (72 atoms, 4 k-points, 10 steps): 4.7 min on 32 vCPUs (AMD EPYC)"}, {"method": "HSE06", "program": "our DFT code", "caution": "Some of these results are doubtful; see the notes after them.", "values": {"volume": 16.32, "a": 5.537, "b": 12.934, "c": 16.411}, "minus_measured": {"volume": 1.94, "a": 0.089, "b": 0.426, "c": 1.215}, "volume_above_measured_percent": 13.5, "vCPU_hours": 4.9, "longest_run": "Our DFT code, HSE06 relaxation (72 atoms, 4 k-points, 9 steps): 3.1 min on 32 vCPUs (AMD EPYC)"}, {"method": "HSE06+D3", "program": "our DFT code", "caution": "Some of these results are doubtful; see the notes after them.", "values": {"volume": 14.26, "a": 5.412, "b": 12.48, "c": 15.199}, "minus_measured": {"volume": -0.12, "a": -0.036, "b": -0.028, "c": 0.003}, "volume_above_measured_percent": -0.9, "vCPU_hours": 4.3, "longest_run": "Our DFT code, HSE06+D3 relaxation (72 atoms, 4 k-points, 10 steps): 3.0 min on 32 vCPUs (AMD EPYC)"}, {"method": "HSEsol", "program": "our DFT code", "values": {"volume": 14.93, "a": 5.422, "b": 12.593, "c": 15.748}, "minus_measured": {"volume": 0.55, "a": -0.026, "b": 0.085, "c": 0.552}, "volume_above_measured_percent": 3.8, "vCPU_hours": 18, "longest_run": "Our DFT code, HSEsol relaxation (72 atoms, 4 k-points, 10 steps): 26 min on 32 vCPUs (AMD EPYC)"}, {"method": "PBE0", "program": "our DFT code", "caution": "Some of these results are doubtful; see the notes after them.", "values": {"volume": 16.3, "a": 5.535, "b": 12.926, "c": 16.399}, "minus_measured": {"volume": 1.92, "a": 0.087, "b": 0.418, "c": 1.203}, "volume_above_measured_percent": 13.3, "vCPU_hours": 5.0, "longest_run": "Our DFT code, PBE0 relaxation (72 atoms, 4 k-points, 9 steps): 3.9 min on 32 vCPUs (Intel Xeon)"}, {"method": "r²SCAN0", "program": "our DFT code", "values": {"volume": 14.61, "a": 5.441, "b": 12.556, "c": 15.394}, "minus_measured": {"volume": 0.23, "a": -0.007, "b": 0.048, "c": 0.198}, "volume_above_measured_percent": 1.6, "vCPU_hours": 3.7, "longest_run": "Our DFT code, r²SCAN0 relaxation (72 atoms, 4 k-points, 11 steps): 2.8 min on 32 vCPUs (AMD EPYC)"}, {"method": "r²SCANh", "program": "our DFT code", "values": {"volume": 14.67, "a": 5.464, "b": 12.574, "c": 15.379}, "minus_measured": {"volume": 0.29, "a": 0.016, "b": 0.066, "c": 0.183}, "volume_above_measured_percent": 2.0, "vCPU_hours": 3.4, "longest_run": "Our DFT code, r²SCANh relaxation (72 atoms, 4 k-points, 8 steps): 2.5 min on 32 vCPUs (AMD EPYC)"}]}, "without_a_value": [{"methods": ["SCAN in VASP"], "why": "Our set-up doesn't run it."}, {"methods": ["HSE06 in VASP"], "why": "Our set-up doesn't run it."}, {"methods": ["AM05 in VASP"], "why": "Our set-up doesn't run it."}, {"methods": ["LAK in VASP"], "why": "Our set-up doesn't run it."}, {"methods": ["PBEsol in VASP"], "why": "Our set-up doesn't run it."}, {"methods": ["r²SCAN in ABINIT"], "why": "It gave no result. Our own script stopped ABINIT's run of band energies, because its log had been silent for 30 minutes. But ABINIT logs only the first k-point of such a run, so it was probably still working. That is listed as an error, though the stop was ours."}, {"methods": ["MS2 in VASP"], "why": "It gave no result. The electrons did not reach self-consistency."}, {"methods": ["r²SCAN-L in VASP"], "why": "Our set-up doesn't run it."}, {"methods": ["OFR2 in VASP"], "why": "Our set-up doesn't run it."}], "notes_on_the_results": {"notes_on_several_methods": [{"methods": ["BLYP", "PBE", "revPBE", "RPBE", "revTPSS", "B3LYP", "HSE06", "PBE0"], "note": "Its relaxation moved far from the starting structure, so its bonding may differ from the real crystal's."}, {"methods": ["BLYP", "revPBE", "RPBE", "revTPSS", "B3LYP"], "note": "Its layers, chains or molecules are all but unbound in this functional, so its volume probably depends on where the relaxation stopped."}, {"methods": ["PBE+D3", "revPBE+D3", "r²SCAN+D3", "HSE06+D3"], "note": "D3's coefficients change steeply with this crystal's size, which may have given it a false cell, energy, modulus or magnetic order."}]}}